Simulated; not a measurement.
{"formula": "Fe3C", "space_group": "Pnma", "property": "cell", "units": {"volume": "Å³ per atom", "a": "Å", "b": "Å", "c": "Å"}, "notes": ["The measured volume is a single paper's, mostly at room temperature, and other papers' can differ from it by 1 or 2%.", "A calculated cell leaves out zero-point and thermal expansion, unless its method names them.", "The starting structure is a measured one from the Crystallography Open Database, with 16 atoms in the primitive cell.", "Each ground state has the lowest of a few collinear magnetic orders, which needn't be the real crystal's.", "A method without structure_from relaxed the crystal itself. Its time sums all of its runs on this crystal, with any search of magnetic orders. A method with structure_from starts from that ground state, whose runs its time leaves out, and so does one with relaxed_again_from, which then relaxes the crystal by its own method. Runs on elements and free atoms, which many crystals share, are mostly left out too. Machines differ, so like runs' times can differ severalfold. K-points are counted before symmetry."], "measured": [{"quantity": "volume", "value": 9.71, "conditions": "at an unlisted temperature", "source": "Fruchart et al., Journal of Solid State Chemistry, 1984; COD 1008725"}, {"quantity": "a", "value": 5.092, "conditions": "at an unlisted temperature", "source": "Fruchart et al., Journal of Solid State Chemistry, 1984; COD 1008725"}, {"quantity": "b", "value": 6.741, "conditions": "at an unlisted temperature", "source": "Fruchart et al., Journal of Solid State Chemistry, 1984; COD 1008725"}, {"quantity": "c", "value": 4.527, "conditions": "at an unlisted temperature", "source": "Fruchart et al., Journal of Solid State Chemistry, 1984; COD 1008725"}], "calculated": {"learned potentials": [{"method": "MACE-MPA-0 (a learned potential that was trained on PBE), at its own relaxed structure and not DFT's", "program": "UPET 0.3.1; MACE 0.3.16; ASE 3.30", "calculation": "a look by learned potentials", "values": {"volume": 9.54}, "minus_measured": {"volume": -0.17}, "vCPU_hours": 0.29, "longest_run": "The learned potentials MACE-MPA-0, PET-MAD, PET-OMat and PET-OMATPES, relaxation in each (16 atoms): 46 s on 4 vCPUs (AMD EPYC)", "time_is_shared_with": ["PET-OMATPES", "PET-OMat"]}, {"method": "PET-OMat (a learned potential that was trained on PBE), at its own relaxed structure and not DFT's", "program": "UPET 0.3.1; MACE 0.3.16; ASE 3.30", "calculation": "a look by learned potentials", "values": {"volume": 9.43}, "minus_measured": {"volume": -0.28}, "vCPU_hours": 0.29, "longest_run": "The learned potentials MACE-MPA-0, PET-MAD, PET-OMat and PET-OMATPES, relaxation in each (16 atoms): 46 s on 4 vCPUs (AMD EPYC)", "time_is_shared_with": ["PET-OMATPES", "MACE-MPA-0"]}, {"method": "PET-OMATPES (a learned potential that was trained on r²SCAN), at its own relaxed structure and not DFT's", "program": "UPET 0.3.1; MACE 0.3.16; ASE 3.30", "calculation": "a look by learned potentials", "values": {"volume": 9.59}, "minus_measured": {"volume": -0.12}, "vCPU_hours": 0.29, "longest_run": "The learned potentials MACE-MPA-0, PET-MAD, PET-OMat and PET-OMATPES, relaxation in each (16 atoms): 46 s on 4 vCPUs (AMD EPYC)", "time_is_shared_with": ["PET-OMat", "MACE-MPA-0"]}], "the local density approximation": [{"method": "LDA", "program": "our DFT code", "values": {"volume": 8.4, "a": 4.823, "b": 6.499, "c": 4.29}, "minus_measured": {"volume": -1.31, "a": -0.269, "b": -0.242, "c": -0.237}, "volume_above_measured_percent": -13.5, "magnetic_order": "ferrimagnetic, undecided", "vCPU_hours": 70, "longest_run": "Our DFT code, LDA relaxation (16 atoms, 648 k-points, spin-polarised, 9 steps): 19 min on 32 vCPUs (AMD EPYC)"}], "GGAs": [{"method": "AM05", "program": "VASP 6.6.1", "values": {"volume": 8.95, "a": 4.928, "b": 6.668, "c": 4.357}, "minus_measured": {"volume": -0.76, "a": -0.164, "b": -0.073, "c": -0.17}, "volume_above_measured_percent": -7.9, "magnetic_order": "ferromagnetic"}, {"method": "BLYP", "program": "our DFT code", "values": {"volume": 9.93, "a": 5.08, "b": 6.834, "c": 4.579}, "minus_measured": {"volume": 0.22, "a": -0.012, "b": 0.093, "c": 0.052}, "volume_above_measured_percent": 2.3, "magnetic_order": "ferromagnetic", "vCPU_hours": 4.4, "longest_run": "Our DFT code, BLYP relaxation (16 atoms, 240 k-points, spin-polarised, 7 steps): 2.9 min on 16 vCPUs (Intel Xeon)"}, {"method": "PBE", "program": "VASP 6.6.1", "values": {"volume": 9.46, "a": 5.023, "b": 6.727, "c": 4.478}, "minus_measured": {"volume": -0.25, "a": -0.069, "b": -0.014, "c": -0.049}, "volume_above_measured_percent": -2.6, "magnetic_order": "ferromagnetic"}, {"method": "PBE", "program": "our DFT code", "values": {"volume": 9.45, "a": 5.021, "b": 6.726, "c": 4.479}, "minus_measured": {"volume": -0.26, "a": -0.071, "b": -0.015, "c": -0.048}, "volume_above_measured_percent": -2.7, "magnetic_order": "ferromagnetic", "vCPU_hours": 5.5, "longest_run": "Our DFT code, PBE relaxation (16 atoms, 240 k-points, spin-polarised, 8 steps): 4.5 min on 16 vCPUs (Intel Xeon)"}, {"method": "PBEsol", "program": "our DFT code", "values": {"volume": 9.0, "a": 4.934, "b": 6.681, "c": 4.369}, "minus_measured": {"volume": -0.71, "a": -0.158, "b": -0.06, "c": -0.158}, "volume_above_measured_percent": -7.3, "magnetic_order": "ferromagnetic", "vCPU_hours": 4.8, "longest_run": "Our DFT code, PBEsol single point, with its SCF unconverged (16 atoms, 240 k-points, spin-polarised, light settings): 7.6 min on 4 vCPUs (AMD EPYC)"}, {"method": "PBEsol", "program": "VASP 6.6.1", "values": {"volume": 9.01, "a": 4.938, "b": 6.68, "c": 4.372}, "minus_measured": {"volume": -0.7, "a": -0.154, "b": -0.061, "c": -0.155}, "volume_above_measured_percent": -7.2, "magnetic_order": "ferromagnetic"}, {"method": "revPBE", "program": "our DFT code", "values": {"volume": 9.65, "a": 5.06, "b": 6.76, "c": 4.514}, "minus_measured": {"volume": -0.06, "a": -0.032, "b": 0.019, "c": -0.013}, "volume_above_measured_percent": -0.6, "magnetic_order": "ferromagnetic", "vCPU_hours": 3.9, "longest_run": "Our DFT code, revPBE single point (16 atoms, 200 k-points, spin-polarised, light settings): 2.3 min on 4 vCPUs (Intel Xeon)"}, {"method": "RPBE", "program": "our DFT code", "values": {"volume": 9.73, "a": 5.075, "b": 6.774, "c": 4.527}, "minus_measured": {"volume": 0.02, "a": -0.017, "b": 0.033, "c": 0.0}, "volume_above_measured_percent": 0.2, "magnetic_order": "ferromagnetic", "vCPU_hours": 4.5, "longest_run": "Our DFT code, RPBE relaxation (16 atoms, 240 k-points, spin-polarised, 7 steps): 3.1 min on 16 vCPUs (Intel Xeon)"}, {"method": "PBEsol, at 300 K with vibrations, on the crystal relaxed again in that", "program": "Our DFT code; the learned potential PET-OMat", "relaxed_again_from": "r²SCAN", "calculation": "quasi-harmonic phonons", "magnetic_order_of_its_ground_state": "ferromagnetic", "notes": ["Learned potentials only chose its wavevectors and screened its stability."], "values": {"volume": 9.09}, "details": {"volume": "and 9.00 without them"}, "minus_measured": {"volume": -0.62}, "vCPU_hours": 62, "longest_run": "Our DFT code, PBEsol single point (32 atoms, 100 k-points, spin-polarised): 8.1 min on 16 vCPUs (Intel Xeon)"}], "GGAs with dispersion forces": [{"method": "BEEF-vdW", "program": "VASP 6.6.1", "values": {"volume": 9.63, "a": 5.082, "b": 6.721, "c": 4.512}, "minus_measured": {"volume": -0.08, "a": -0.01, "b": -0.02, "c": -0.015}, "volume_above_measured_percent": -0.8, "magnetic_order": "ferromagnetic"}, {"method": "optB86b-vdW", "program": "VASP 6.6.1", "values": {"volume": 9.25, "a": 4.989, "b": 6.68, "c": 4.441}, "minus_measured": {"volume": -0.46, "a": -0.103, "b": -0.061, "c": -0.086}, "volume_above_measured_percent": -4.8, "magnetic_order": "ferromagnetic"}, {"method": "optB88-vdW", "program": "VASP 6.6.1", "values": {"volume": 9.42, "a": 5.015, "b": 6.716, "c": 4.477}, "minus_measured": {"volume": -0.29, "a": -0.077, "b": -0.025, "c": -0.05}, "volume_above_measured_percent": -3.0, "magnetic_order": "ferromagnetic"}, {"method": "PBE+D3", "program": "our DFT code", "values": {"volume": 9.19, "a": 4.977, "b": 6.684, "c": 4.421}, "minus_measured": {"volume": -0.52, "a": -0.115, "b": -0.057, "c": -0.106}, "volume_above_measured_percent": -5.3, "magnetic_order": "ferromagnetic", "vCPU_hours": 5.2, "longest_run": "Our DFT code, PBE+D3 single point (32 atoms, 120 k-points, spin-polarised, light settings): 4.3 min on 16 vCPUs (AMD EPYC)"}, {"method": "rev-vdW-DF2", "program": "VASP 6.6.1", "values": {"volume": 9.26, "a": 4.987, "b": 6.692, "c": 4.442}, "minus_measured": {"volume": -0.45, "a": -0.105, "b": -0.049, "c": -0.085}, "volume_above_measured_percent": -4.6, "magnetic_order": "ferromagnetic"}, {"method": "revPBE+D3", "program": "our DFT code", "values": {"volume": 9.16, "a": 4.983, "b": 6.651, "c": 4.421}, "minus_measured": {"volume": -0.55, "a": -0.109, "b": -0.09, "c": -0.106}, "volume_above_measured_percent": -5.7, "magnetic_order": "ferromagnetic", "vCPU_hours": 4.2, "longest_run": "Our DFT code, revPBE+D3 single point (32 atoms, 120 k-points, spin-polarised, light settings): 4.0 min on 16 vCPUs (AMD EPYC)"}, {"method": "rVV10", "program": "VASP 6.6.1", "values": {"volume": 9.58, "a": 5.036, "b": 6.773, "c": 4.495}, "minus_measured": {"volume": -0.13, "a": -0.056, "b": 0.032, "c": -0.032}, "volume_above_measured_percent": -1.3, "magnetic_order": "ferromagnetic"}, {"method": "vdW-DF-cx", "program": "VASP 6.6.1", "values": {"volume": 9.12, "a": 4.969, "b": 6.666, "c": 4.408}, "minus_measured": {"volume": -0.59, "a": -0.123, "b": -0.075, "c": -0.119}, "volume_above_measured_percent": -6.1, "magnetic_order": "ferromagnetic"}, {"method": "vdW-DF2", "program": "VASP 6.6.1", "values": {"volume": 10.19, "a": 5.125, "b": 6.885, "c": 4.618}, "minus_measured": {"volume": 0.48, "a": 0.033, "b": 0.144, "c": 0.091}, "volume_above_measured_percent": 4.9, "magnetic_order": "ferromagnetic"}, {"method": "vdW-DF3-opt2", "program": "VASP 6.6.1", "values": {"volume": 9.22, "a": 4.978, "b": 6.693, "c": 4.428}, "minus_measured": {"volume": -0.49, "a": -0.114, "b": -0.048, "c": -0.099}, "volume_above_measured_percent": -5.1, "magnetic_order": "ferromagnetic"}], "meta-GGAs": [{"method": "LAK", "program": "VASP 6.6.1", "values": {"volume": 10.35, "a": 5.302, "b": 6.553, "c": 4.766}, "minus_measured": {"volume": 0.64, "a": 0.21, "b": -0.188, "c": 0.239}, "volume_above_measured_percent": 6.6, "magnetic_order": "ferromagnetic"}, {"method": "MS2", "program": "VASP 6.6.1", "notes": ["In our tests on magnetic metals, MS2's runs in VASP on one structure settled in states up to 0.17 eV per atom apart."], "values": {"volume": 9.31, "a": 5.135, "b": 6.502, "c": 4.463}, "minus_measured": {"volume": -0.4, "a": 0.043, "b": -0.239, "c": -0.064}, "volume_above_measured_percent": -4.1, "magnetic_order": "ferromagnetic"}, {"method": "OFR2", "program": "VASP 6.6.1", "values": {"volume": 9.29, "a": 5.037, "b": 6.617, "c": 4.457}, "minus_measured": {"volume": -0.42, "a": -0.055, "b": -0.124, "c": -0.07}, "volume_above_measured_percent": -4.4, "magnetic_order": "ferromagnetic"}, {"method": "revTPSS", "program": "VASP 6.6.1", "values": {"volume": 9.15, "a": 5.016, "b": 6.6, "c": 4.421}, "minus_measured": {"volume": -0.56, "a": -0.076, "b": -0.141, "c": -0.106}, "volume_above_measured_percent": -5.8, "magnetic_order": "ferromagnetic"}, {"method": "r²SCAN", "program": "our DFT code", "values": {"volume": 9.62, "a": 5.172, "b": 6.531, "c": 4.558}, "minus_measured": {"volume": -0.09, "a": 0.08, "b": -0.21, "c": 0.031}, "volume_above_measured_percent": -0.9, "magnetic_order": "ferromagnetic", "vCPU_hours": 8.5, "longest_run": "Our DFT code, r²SCAN relaxation (16 atoms, 240 k-points, spin-polarised, 10 steps): 4.4 min on 16 vCPUs (Intel Xeon)"}, {"method": "r²SCAN", "program": "VASP 6.6.1", "values": {"volume": 9.6, "a": 5.173, "b": 6.515, "c": 4.56}, "minus_measured": {"volume": -0.11, "a": 0.081, "b": -0.226, "c": 0.033}, "volume_above_measured_percent": -1.1, "magnetic_order": "ferromagnetic"}, {"method": "r²SCAN", "program": "ABINIT 10.8.3", "values": {"volume": 9.66, "a": 5.176, "b": 6.511, "c": 4.588}, "minus_measured": {"volume": -0.05, "a": 0.084, "b": -0.23, "c": 0.061}, "volume_above_measured_percent": -0.5, "magnetic_order": "ferromagnetic"}, {"method": "r²SCAN+D3", "program": "our DFT code", "values": {"volume": 9.5, "a": 5.155, "b": 6.516, "c": 4.525}, "minus_measured": {"volume": -0.21, "a": 0.063, "b": -0.225, "c": -0.002}, "volume_above_measured_percent": -2.2, "magnetic_order": "ferromagnetic", "vCPU_hours": 9.2, "longest_run": "Our DFT code, r²SCAN+D3 relaxation (16 atoms, 240 k-points, spin-polarised, 12 steps): 8.1 min on 16 vCPUs (Intel Xeon)"}, {"method": "r²SCAN+D4", "program": "our DFT code", "values": {"volume": 9.53, "a": 5.159, "b": 6.526, "c": 4.531}, "minus_measured": {"volume": -0.18, "a": 0.067, "b": -0.215, "c": 0.004}, "volume_above_measured_percent": -1.8, "magnetic_order": "ferromagnetic", "vCPU_hours": 11, "longest_run": "Our DFT code, r²SCAN+D4 relaxation (16 atoms, 240 k-points, spin-polarised, 20 steps): 13 min on 16 vCPUs (Intel Xeon)"}, {"method": "r²SCAN+rVV10", "program": "our DFT code", "values": {"volume": 9.53, "a": 5.16, "b": 6.52, "c": 4.532}, "minus_measured": {"volume": -0.18, "a": 0.068, "b": -0.221, "c": 0.005}, "volume_above_measured_percent": -1.9, "magnetic_order": "ferromagnetic", "vCPU_hours": 6.9, "longest_run": "Our DFT code, r²SCAN+rVV10 relaxation (16 atoms, 240 k-points, spin-polarised, 10 steps): 4.8 min on 16 vCPUs (AMD EPYC)"}], "hybrid functionals": [{"method": "B3LYP", "program": "our DFT code", "values": {"volume": 10.4, "a": 5.31, "b": 6.508, "c": 4.816}, "minus_measured": {"volume": 0.69, "a": 0.218, "b": -0.233, "c": 0.289}, "volume_above_measured_percent": 7.1, "magnetic_order": "ferromagnetic", "vCPU_hours": 51, "longest_run": "Our DFT code, B3LYP relaxation (16 atoms, 72 k-points, spin-polarised, 8 steps): 65 min on 16 vCPUs (Intel Xeon)"}, {"method": "HSE06", "program": "our DFT code", "values": {"volume": 10.18, "a": 5.298, "b": 6.454, "c": 4.763}, "minus_measured": {"volume": 0.47, "a": 0.206, "b": -0.287, "c": 0.236}, "volume_above_measured_percent": 4.8, "magnetic_order": "ferromagnetic", "vCPU_hours": 36, "longest_run": "Our DFT code, HSE06 relaxation (16 atoms, 72 k-points, spin-polarised, 9 steps): 39 min on 16 vCPUs (Intel Xeon)"}, {"method": "HSE06+D3", "program": "our DFT code", "values": {"volume": 9.82, "a": 5.23, "b": 6.392, "c": 4.699}, "minus_measured": {"volume": 0.11, "a": 0.138, "b": -0.349, "c": 0.172}, "volume_above_measured_percent": 1.1, "magnetic_order": "ferromagnetic", "vCPU_hours": 23, "longest_run": "Our DFT code, HSE06+D3 relaxation (16 atoms, 72 k-points, spin-polarised, 9 steps): 21 min on 16 vCPUs (AMD EPYC)"}, {"method": "HSEsol", "program": "our DFT code", "values": {"volume": 9.79, "a": 5.227, "b": 6.385, "c": 4.695}, "minus_measured": {"volume": 0.08, "a": 0.135, "b": -0.356, "c": 0.168}, "volume_above_measured_percent": 0.8, "magnetic_order": "ferromagnetic", "vCPU_hours": 22, "longest_run": "Our DFT code, HSEsol relaxation (16 atoms, 72 k-points, spin-polarised, 6 steps): 15 min on 16 vCPUs (AMD EPYC)"}, {"method": "PBE0", "program": "our DFT code", "values": {"volume": 10.08, "a": 5.273, "b": 6.448, "c": 4.743}, "minus_measured": {"volume": 0.37, "a": 0.181, "b": -0.293, "c": 0.216}, "volume_above_measured_percent": 3.8, "magnetic_order": "ferromagnetic", "vCPU_hours": 49, "longest_run": "Our DFT code, PBE0 relaxation (16 atoms, 72 k-points, spin-polarised, 7 steps): 38 min on 16 vCPUs (Intel Xeon)"}, {"method": "r²SCAN0", "program": "our DFT code", "values": {"volume": 10.53, "a": 5.252, "b": 6.599, "c": 4.862}, "minus_measured": {"volume": 0.82, "a": 0.16, "b": -0.142, "c": 0.335}, "volume_above_measured_percent": 8.4, "magnetic_order": "ferromagnetic", "vCPU_hours": 69, "longest_run": "Our DFT code, r²SCAN0 relaxation (16 atoms, 72 k-points, spin-polarised, 13 steps): 88 min on 16 vCPUs (Intel Xeon)"}, {"method": "r²SCANh", "program": "our DFT code", "values": {"volume": 10.0, "a": 5.24, "b": 6.456, "c": 4.729}, "minus_measured": {"volume": 0.29, "a": 0.148, "b": -0.285, "c": 0.202}, "volume_above_measured_percent": 3.0, "magnetic_order": "ferromagnetic", "vCPU_hours": 34, "longest_run": "Our DFT code, r²SCANh relaxation (16 atoms, 72 k-points, spin-polarised, 7 steps): 42 min on 16 vCPUs (Intel Xeon)"}]}, "without_a_value": [{"methods": ["PBE+U in our DFT code"], "why": "Our set-up doesn't run it: PBE+U's Hubbard U and elements' energies were fitted to oxides, and don't hold in an alloy."}, {"methods": ["SCAN in VASP"], "why": "Our set-up doesn't run it."}, {"methods": ["r²SCAN-L in VASP"], "why": "It gave no result. The electrons settled in another state when the bands were calculated."}, {"methods": ["AFQMC on the volume, on r²SCAN in our DFT code"], "why": "Our set-up doesn't run it: As it's set up here, AFQMC walks closed shells at one k-point, so it takes only an insulator without moments, and this crystal isn't one."}]}